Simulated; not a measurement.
{"formula": "IrO2", "space_group": "P4_2/mnm", "property": "cell", "units": {"volume": "Å³ per atom", "a": "Å", "c": "Å"}, "notes": ["The measured volume is a single paper's, mostly at room temperature, and other papers' can differ from it by 1 or 2%.", "A calculated cell leaves out zero-point and thermal expansion, unless its method names them.", "The starting structure is a measured one from the Crystallography Open Database, with 6 atoms in the primitive cell.", "Each ground state has the lowest of a few collinear magnetic orders, which needn't be the real crystal's.", "A method without structure_from relaxed the crystal itself. Its time sums all of its runs on this crystal, with any search of magnetic orders. A method with structure_from starts from that ground state, whose runs its time leaves out, and so does one with relaxed_again_from, which then relaxes the crystal by its own method. Runs on elements and free atoms, which many crystals share, are mostly left out too. Machines differ, so like runs' times can differ severalfold. K-points are counted before symmetry."], "measured": [{"quantity": "volume", "value": 10.69, "conditions": "at an unlisted temperature", "source": "Bolzan et al., Acta Crystallographica B, 1997; COD 2101854"}, {"quantity": "a", "value": 4.505, "conditions": "at an unlisted temperature", "source": "Bolzan et al., Acta Crystallographica B, 1997; COD 2101854"}, {"quantity": "c", "value": 3.159, "conditions": "at an unlisted temperature", "source": "Bolzan et al., Acta Crystallographica B, 1997; COD 2101854"}], "calculated": {"learned potentials": [{"method": "MACE-MPA-0 (a learned potential that was trained on PBE), at its own relaxed structure and not DFT's", "program": "UPET 0.3.1; MACE 0.3.16; ASE 3.30", "calculation": "a look by learned potentials", "values": {"volume": 11.11}, "minus_measured": {"volume": 0.42}, "vCPU_hours": 0.22, "longest_run": "The learned potentials MACE-MPA-0, PET-MAD, PET-OMat and PET-OMATPES, relaxation in each (8 atoms): 48 s on 4 vCPUs (AMD EPYC)", "time_is_shared_with": ["PET-MAD", "PET-OMATPES", "PET-OMat"]}, {"method": "PET-MAD (a learned potential that was trained on r²SCAN), at its own relaxed structure and not DFT's", "program": "UPET 0.3.1; MACE 0.3.16; ASE 3.30", "calculation": "a look by learned potentials", "values": {"volume": 10.64}, "minus_measured": {"volume": -0.05}, "vCPU_hours": 0.22, "longest_run": "The learned potentials MACE-MPA-0, PET-MAD, PET-OMat and PET-OMATPES, relaxation in each (8 atoms): 48 s on 4 vCPUs (AMD EPYC)", "time_is_shared_with": ["PET-OMATPES", "PET-OMat", "MACE-MPA-0"]}, {"method": "PET-OMat (a learned potential that was trained on PBE), at its own relaxed structure and not DFT's", "program": "UPET 0.3.1; MACE 0.3.16; ASE 3.30", "calculation": "a look by learned potentials", "values": {"volume": 10.97}, "minus_measured": {"volume": 0.28}, "vCPU_hours": 0.22, "longest_run": "The learned potentials MACE-MPA-0, PET-MAD, PET-OMat and PET-OMATPES, relaxation in each (8 atoms): 48 s on 4 vCPUs (AMD EPYC)", "time_is_shared_with": ["PET-MAD", "PET-OMATPES", "MACE-MPA-0"]}, {"method": "PET-OMATPES (a learned potential that was trained on r²SCAN), at its own relaxed structure and not DFT's", "program": "UPET 0.3.1; MACE 0.3.16; ASE 3.30", "calculation": "a look by learned potentials", "values": {"volume": 10.77}, "minus_measured": {"volume": 0.08}, "vCPU_hours": 0.22, "longest_run": "The learned potentials MACE-MPA-0, PET-MAD, PET-OMat and PET-OMATPES, relaxation in each (8 atoms): 48 s on 4 vCPUs (AMD EPYC)", "time_is_shared_with": ["PET-MAD", "PET-OMat", "MACE-MPA-0"]}], "the local density approximation": [{"method": "LDA", "program": "our DFT code", "values": {"volume": 10.27, "a": 4.433, "c": 3.136}, "minus_measured": {"volume": -0.42, "a": -0.072, "c": -0.023}, "volume_above_measured_percent": -3.8, "magnetic_order": "none", "vCPU_hours": 0.086, "longest_run": "Our DFT code, LDA single point (12 atoms, 160 k-points, spin-polarised, light settings): 11 s on 4 vCPUs (Intel Xeon)"}], "GGAs": [{"method": "AM05", "program": "VASP 6.6.1", "values": {"volume": 10.5, "a": 4.474, "c": 3.146}, "minus_measured": {"volume": -0.19, "a": -0.031, "c": -0.013}, "volume_above_measured_percent": -1.8, "magnetic_order": "none"}, {"method": "BLYP", "program": "our DFT code", "values": {"volume": 11.28, "a": 4.59, "c": 3.214}, "minus_measured": {"volume": 0.59, "a": 0.085, "c": 0.055}, "volume_above_measured_percent": 5.6, "magnetic_order": "none", "vCPU_hours": 0.094, "longest_run": "Our DFT code, BLYP single point (12 atoms, 150 k-points, spin-polarised, light settings): 9 s on 4 vCPUs (Intel Xeon)"}, {"method": "PBE", "program": "VASP 6.6.1", "values": {"volume": 10.88, "a": 4.531, "c": 3.18}, "minus_measured": {"volume": 0.19, "a": 0.026, "c": 0.021}, "volume_above_measured_percent": 1.8, "magnetic_order": "none"}, {"method": "PBE", "program": "our DFT code", "values": {"volume": 10.87, "a": 4.529, "c": 3.18}, "minus_measured": {"volume": 0.18, "a": 0.024, "c": 0.021}, "volume_above_measured_percent": 1.7, "magnetic_order": "none", "vCPU_hours": 0.093, "longest_run": "Our DFT code, PBE relaxation (6 atoms, 588 k-points, spin-polarised, 6 steps): 12 s on 4 vCPUs (Intel Xeon)"}, {"method": "PBEsol", "program": "our DFT code", "values": {"volume": 10.51, "a": 4.471, "c": 3.154}, "minus_measured": {"volume": -0.18, "a": -0.034, "c": -0.005}, "volume_above_measured_percent": -1.6, "magnetic_order": "none", "vCPU_hours": 0.092, "longest_run": "Our DFT code, PBEsol relaxation (6 atoms, 588 k-points, spin-polarised, 6 steps): 12 s on 4 vCPUs (Intel Xeon)"}, {"method": "PBEsol", "program": "VASP 6.6.1", "values": {"volume": 10.52, "a": 4.475, "c": 3.152}, "minus_measured": {"volume": -0.17, "a": -0.03, "c": -0.007}, "volume_above_measured_percent": -1.6, "magnetic_order": "none"}, {"method": "revPBE", "program": "our DFT code", "values": {"volume": 11.03, "a": 4.556, "c": 3.189}, "minus_measured": {"volume": 0.34, "a": 0.051, "c": 0.03}, "volume_above_measured_percent": 3.2, "magnetic_order": "none", "vCPU_hours": 0.091, "longest_run": "Our DFT code, revPBE relaxation (6 atoms, 588 k-points, spin-polarised, 6 steps): 12 s on 4 vCPUs (Intel Xeon)"}, {"method": "RPBE", "program": "our DFT code", "values": {"volume": 11.09, "a": 4.566, "c": 3.192}, "minus_measured": {"volume": 0.4, "a": 0.061, "c": 0.033}, "volume_above_measured_percent": 3.8, "magnetic_order": "none", "vCPU_hours": 0.091, "longest_run": "Our DFT code, RPBE single point (12 atoms, 192 k-points, spin-polarised, light settings): 9 s on 4 vCPUs (Intel Xeon)"}], "GGAs with dispersion forces": [{"method": "BEEF-vdW", "program": "VASP 6.6.1", "values": {"volume": 11.03, "a": 4.551, "c": 3.194}, "minus_measured": {"volume": 0.34, "a": 0.046, "c": 0.035}, "volume_above_measured_percent": 3.2, "magnetic_order": "none"}, {"method": "optB86b-vdW", "program": "VASP 6.6.1", "values": {"volume": 10.72, "a": 4.499, "c": 3.176}, "minus_measured": {"volume": 0.03, "a": -0.006, "c": 0.017}, "volume_above_measured_percent": 0.3, "magnetic_order": "none"}, {"method": "optB88-vdW", "program": "VASP 6.6.1", "values": {"volume": 10.86, "a": 4.52, "c": 3.189}, "minus_measured": {"volume": 0.17, "a": 0.015, "c": 0.03}, "volume_above_measured_percent": 1.6, "magnetic_order": "none"}, {"method": "PBE+D3", "program": "our DFT code", "values": {"volume": 10.72, "a": 4.503, "c": 3.172}, "minus_measured": {"volume": 0.03, "a": -0.002, "c": 0.013}, "volume_above_measured_percent": 0.3, "magnetic_order": "none", "vCPU_hours": 0.086, "longest_run": "Our DFT code, PBE+D3 single point (12 atoms, 150 k-points, spin-polarised, light settings): 8 s on 4 vCPUs (Intel Xeon)"}, {"method": "rev-vdW-DF2", "program": "VASP 6.6.1", "values": {"volume": 10.73, "a": 4.502, "c": 3.177}, "minus_measured": {"volume": 0.04, "a": -0.003, "c": 0.018}, "volume_above_measured_percent": 0.4, "magnetic_order": "none"}, {"method": "revPBE+D3", "program": "our DFT code", "values": {"volume": 10.72, "a": 4.503, "c": 3.173}, "minus_measured": {"volume": 0.03, "a": -0.002, "c": 0.014}, "volume_above_measured_percent": 0.3, "magnetic_order": "none", "vCPU_hours": 0.091, "longest_run": "Our DFT code, revPBE+D3 relaxation (6 atoms, 588 k-points, spin-polarised, 6 steps): 7 s on 4 vCPUs (AMD EPYC)"}, {"method": "rVV10", "program": "VASP 6.6.1", "values": {"volume": 11.13, "a": 4.556, "c": 3.217}, "minus_measured": {"volume": 0.44, "a": 0.051, "c": 0.058}, "volume_above_measured_percent": 4.2, "magnetic_order": "none"}, {"method": "vdW-DF-cx", "program": "VASP 6.6.1", "values": {"volume": 10.6, "a": 4.482, "c": 3.166}, "minus_measured": {"volume": -0.09, "a": -0.023, "c": 0.007}, "volume_above_measured_percent": -0.8, "magnetic_order": "none"}, {"method": "vdW-DF2", "program": "VASP 6.6.1", "values": {"volume": 11.61, "a": 4.626, "c": 3.255}, "minus_measured": {"volume": 0.92, "a": 0.121, "c": 0.096}, "volume_above_measured_percent": 8.7, "magnetic_order": "none"}, {"method": "vdW-DF3-opt2", "program": "VASP 6.6.1", "values": {"volume": 10.7, "a": 4.496, "c": 3.175}, "minus_measured": {"volume": 0.01, "a": -0.009, "c": 0.016}, "volume_above_measured_percent": 0.1, "magnetic_order": "none"}], "meta-GGAs": [{"method": "LAK", "program": "VASP 6.6.1", "notes": ["The ground state's runs didn't search the filling of the open d or f shell, so a state of lower energy, perhaps with a gap, may have been missed."], "values": {"volume": 10.95, "a": 4.538, "c": 3.192}, "minus_measured": {"volume": 0.26, "a": 0.033, "c": 0.033}, "volume_above_measured_percent": 2.5, "magnetic_order": "antiferromagnetic"}, {"method": "MS2", "program": "VASP 6.6.1", "values": {"volume": 10.58, "a": 4.483, "c": 3.159}, "minus_measured": {"volume": -0.11, "a": -0.022, "c": 0.0}, "volume_above_measured_percent": -1.0, "magnetic_order": "none"}, {"method": "revTPSS", "program": "VASP 6.6.1", "values": {"volume": 10.69, "a": 4.496, "c": 3.173}, "minus_measured": {"volume": 0.0, "a": -0.009, "c": 0.014}, "volume_above_measured_percent": 0.0, "magnetic_order": "none"}, {"method": "r²SCAN", "program": "our DFT code", "values": {"volume": 10.61, "a": 4.487, "c": 3.162}, "minus_measured": {"volume": -0.08, "a": -0.018, "c": 0.003}, "volume_above_measured_percent": -0.7, "magnetic_order": "none", "vCPU_hours": 0.22, "longest_run": "Our DFT code, r²SCAN single point (12 atoms, 160 k-points, spin-polarised, light settings): 25 s on 4 vCPUs (Intel Xeon Platinum 8488C)"}, {"method": "r²SCAN", "program": "VASP 6.6.1", "values": {"volume": 10.61, "a": 4.49, "c": 3.159}, "minus_measured": {"volume": -0.08, "a": -0.015, "c": 0.0}, "volume_above_measured_percent": -0.7, "magnetic_order": "none"}, {"method": "r²SCAN", "program": "ABINIT 10.8.3", "values": {"volume": 10.62, "a": 4.488, "c": 3.163}, "minus_measured": {"volume": -0.07, "a": -0.017, "c": 0.004}, "volume_above_measured_percent": -0.6, "magnetic_order": "none"}, {"method": "r²SCAN+D3", "program": "our DFT code", "values": {"volume": 10.55, "a": 4.476, "c": 3.158}, "minus_measured": {"volume": -0.14, "a": -0.029, "c": -0.001}, "volume_above_measured_percent": -1.3, "magnetic_order": "none", "vCPU_hours": 0.21, "longest_run": "Our DFT code, r²SCAN+D3 single point (12 atoms, 160 k-points, spin-polarised, light settings): 18 s on 4 vCPUs (AMD EPYC)"}, {"method": "r²SCAN+D4", "program": "our DFT code", "values": {"volume": 10.55, "a": 4.477, "c": 3.159}, "minus_measured": {"volume": -0.14, "a": -0.028, "c": 0.0}, "volume_above_measured_percent": -1.2, "magnetic_order": "none", "vCPU_hours": 0.18, "longest_run": "Our DFT code, r²SCAN+D4 single point (12 atoms, 160 k-points, spin-polarised, light settings): 12 s on 4 vCPUs (AMD EPYC)"}, {"method": "r²SCAN+rVV10", "program": "our DFT code", "values": {"volume": 10.53, "a": 4.472, "c": 3.16}, "minus_measured": {"volume": -0.16, "a": -0.033, "c": 0.001}, "volume_above_measured_percent": -1.4, "magnetic_order": "none", "vCPU_hours": 0.22, "longest_run": "Our DFT code, r²SCAN+rVV10 single point (6 atoms, 300 k-points, spin-polarised, light settings): 15 s on 4 vCPUs (AMD EPYC)"}, {"method": "SCAN", "program": "VASP 6.6.1", "notes": ["The ground state's runs didn't search the filling of the open d or f shell, so a state of lower energy, perhaps with a gap, may have been missed."], "values": {"volume": 10.55, "a": 4.479, "c": 3.156}, "minus_measured": {"volume": -0.14, "a": -0.026, "c": -0.003}, "volume_above_measured_percent": -1.3, "magnetic_order": "antiferromagnetic"}], "hybrid functionals": [{"method": "B3LYP", "program": "our DFT code", "values": {"volume": 10.83, "a": 4.528, "c": 3.17}, "minus_measured": {"volume": 0.14, "a": 0.023, "c": 0.011}, "volume_above_measured_percent": 1.4, "magnetic_order": "ferromagnetic, too faint to trust", "vCPU_hours": 2.7, "longest_run": "Our DFT code, B3LYP single point (6 atoms, 250 k-points, spin-polarised): 3.1 min on 16 vCPUs (AMD EPYC)"}, {"method": "HSE06", "program": "our DFT code", "values": {"volume": 10.55, "a": 4.489, "c": 3.141}, "minus_measured": {"volume": -0.14, "a": -0.016, "c": -0.018}, "volume_above_measured_percent": -1.3, "magnetic_order": "ferromagnetic", "vCPU_hours": 1.9, "longest_run": "Our DFT code, HSE06 relaxation (6 atoms, 250 k-points, spin-polarised, 5 steps): 2.3 min on 16 vCPUs (AMD EPYC)"}, {"method": "HSE06", "program": "VASP 6.6.1", "values": {"volume": 10.43, "a": 4.466, "c": 3.138}, "minus_measured": {"volume": -0.26, "a": -0.039, "c": -0.021}, "volume_above_measured_percent": -2.4, "magnetic_order": "none"}, {"method": "HSE06+D3", "program": "our DFT code", "values": {"volume": 10.4, "a": 4.463, "c": 3.132}, "minus_measured": {"volume": -0.29, "a": -0.042, "c": -0.027}, "volume_above_measured_percent": -2.7, "magnetic_order": "ferromagnetic", "vCPU_hours": 2.3, "longest_run": "Our DFT code, HSE06+D3 relaxation (6 atoms, 250 k-points, spin-polarised, 5 steps): 2.3 min on 16 vCPUs (Intel Xeon)"}, {"method": "HSEsol", "program": "our DFT code", "values": {"volume": 10.33, "a": 4.453, "c": 3.125}, "minus_measured": {"volume": -0.36, "a": -0.052, "c": -0.034}, "volume_above_measured_percent": -3.3, "magnetic_order": "ferromagnetic", "vCPU_hours": 2.5, "longest_run": "Our DFT code, HSEsol relaxation (6 atoms, 250 k-points, spin-polarised, 4 steps): 2.6 min on 16 vCPUs (Intel Xeon)"}, {"method": "PBE0", "program": "our DFT code", "values": {"volume": 10.45, "a": 4.47, "c": 3.138}, "minus_measured": {"volume": -0.24, "a": -0.035, "c": -0.021}, "volume_above_measured_percent": -2.2, "magnetic_order": "ferromagnetic, too faint to trust", "vCPU_hours": 2.1, "longest_run": "Our DFT code, PBE0 relaxation (6 atoms, 250 k-points, spin-polarised, 4 steps): 1.9 min on 16 vCPUs (Intel Xeon)"}, {"method": "r²SCAN0", "program": "our DFT code", "values": {"volume": 10.45, "a": 4.469, "c": 3.14}, "minus_measured": {"volume": -0.24, "a": -0.036, "c": -0.019}, "volume_above_measured_percent": -2.2, "magnetic_order": "ferromagnetic", "vCPU_hours": 2.9, "longest_run": "Our DFT code, r²SCAN0 relaxation (6 atoms, 250 k-points, spin-polarised, 5 steps): 3.9 min on 16 vCPUs (AMD EPYC)"}, {"method": "r²SCANh", "program": "our DFT code", "values": {"volume": 10.56, "a": 4.484, "c": 3.152}, "minus_measured": {"volume": -0.13, "a": -0.021, "c": -0.007}, "volume_above_measured_percent": -1.1, "magnetic_order": "ferromagnetic", "vCPU_hours": 1.9, "longest_run": "Our DFT code, r²SCANh relaxation (6 atoms, 250 k-points, spin-polarised, 5 steps): 1.9 min on 16 vCPUs (AMD EPYC)"}]}, "without_a_value": [{"methods": ["r²SCAN-L in VASP"], "why": "Our set-up doesn't run it."}, {"methods": ["OFR2 in VASP"], "why": "Our set-up doesn't run it."}]}